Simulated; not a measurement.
{"formula": "CuSbS2", "space_group": "Pnma", "property": "heat capacity and entropy", "units": {"standard entropy": "J/(K·mol of atoms)"}, "notes": ["A measured entropy includes any share of the spins and of the conduction electrons, and what expansion adds, which a value at a fixed volume leaves out.", "The starting structure is a measured one from the Crystallography Open Database, with 16 atoms in the primitive cell.", "A method without structure_from relaxed the crystal itself. Its time sums all of its runs on this crystal, with any search of magnetic orders. A method with structure_from starts from that ground state, whose runs its time leaves out, and so does one with relaxed_again_from, which then relaxes the crystal by its own method. Runs on elements and free atoms, which many crystals share, are mostly left out too. Machines differ, so like runs' times can differ severalfold. K-points are counted before symmetry."], "measured": [{"quantity": "standard entropy", "value": 36.88, "conditions": "give or take 0.95, at 298 K, from electromotive force measurements", "source": "quoted by Babanly et al., Kimya Problemleri, 2024"}], "calculated": {"learned potentials": [{"method": "PET-MAD, harmonic, on a structure that the potential relaxed and DFT didn't, at 298 K", "program": "the learned potential PET-MAD", "relaxed_again_from": "r²SCAN+rVV10", "calculation": "harmonic phonons in a learned potential", "notes": ["PET-MAD learned no dispersion forces, so the low modes that move whole layers, chains or molecules are unsure."], "values": {"standard entropy": 35.3}, "minus_measured": {"standard entropy": -1.6}, "vCPU_hours": 0.1, "longest_run": "phonopy, phonon spectrum and thermal properties from given force constants (16 atoms): 2 s on 4 vCPUs (AMD EPYC)"}, {"method": "PET-OMAD, harmonic, on a structure that the potential relaxed and DFT didn't, at 298 K", "program": "the learned potential PET-OMAD", "relaxed_again_from": "r²SCAN+rVV10", "calculation": "harmonic phonons in a learned potential", "notes": ["PET-OMAD learned no dispersion forces, so the low modes that move whole layers, chains or molecules are unsure."], "values": {"standard entropy": 34.6}, "minus_measured": {"standard entropy": -2.3}, "vCPU_hours": 0.082, "longest_run": "phonopy, phonon spectrum and thermal properties from given force constants (16 atoms): 2 s on 4 vCPUs (AMD EPYC)"}, {"method": "PET-OMat, harmonic, on a structure that the potential relaxed and DFT didn't, at 298 K", "program": "the learned potential PET-OMat", "relaxed_again_from": "r²SCAN+rVV10", "calculation": "harmonic phonons in a learned potential", "notes": ["PET-OMat learned no dispersion forces, so the low modes that move whole layers, chains or molecules are unsure."], "values": {"standard entropy": 35.5}, "minus_measured": {"standard entropy": -1.4}, "vCPU_hours": 0.08, "longest_run": "phonopy, phonon spectrum and thermal properties from given force constants (16 atoms): 2 s on 4 vCPUs (AMD EPYC)"}], "GGAs": [{"method": "PBEsol, harmonic, at 298 K, on the crystal relaxed again in that", "program": "dft", "relaxed_again_from": "r²SCAN+rVV10", "calculation": "harmonic phonons", "values": {"standard entropy": 34.4}, "minus_measured": {"standard entropy": -2.5}, "vCPU_hours": 22, "longest_run": "PBEsol single point (80 atoms, 40 k-points): 5.3 min on 16 vCPUs (Intel Xeon)", "notes_on_the_results": {"notes": ["The crystal was first relaxed again in that method, from 20.54 to 20.00 Å³ per atom. That method has no dispersion forces, so the low modes that move whole layers, chains or molecules are unsure."]}}], "meta-GGAs": [{"method": "r²SCAN+rVV10, harmonic, at 298 K", "program": "dft", "structure_from": "r²SCAN+rVV10", "calculation": "harmonic phonons", "values": {"standard entropy": 34.4}, "minus_measured": {"standard entropy": -2.5}, "vCPU_hours": 49, "longest_run": "r²SCAN+rVV10 single point (80 atoms, 16 k-points): 9.9 min on 16 vCPUs (Intel Xeon)"}]}}